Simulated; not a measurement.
{"formula": "NaF", "space_group": "Fm-3m", "property": "thermal expansion", "units": {"linear thermal expansion": "10⁻⁶/K"}, "notes": ["The starting structure is a measured one from the Crystallography Open Database, with 2 atoms in the primitive cell.", "A method without structure_from relaxed the crystal itself. Its time sums all of its runs on this crystal, with any search of magnetic orders. A method with structure_from starts from that ground state, whose runs its time leaves out, and so does one with relaxed_again_from, which then relaxes the crystal by its own method. Runs on elements and free atoms, which many crystals share, are mostly left out too. Machines differ, so like runs' times can differ severalfold. K-points are counted before symmetry."], "notes_on_several_methods": [{"methods": "all", "note": "This first-order formula was chosen here over the full quasi-harmonic one because it matched measured expansions better, and this crystal may have been among those compared."}], "measured": [{"quantity": "linear thermal expansion", "value": 32.2, "conditions": "at 30 °C, by x-ray diffraction", "source": "Pathak et al., 1963"}, {"quantity": "Grüneisen parameter", "value": 1.51, "conditions": "from expansion, compressibility and heat capacity", "source": "assessed by Jones, thesis, 1976"}], "calculated": {"learned potentials": [{"method": "PET-MAD, quasi-harmonic to first order, on a structure that the potential relaxed and DFT didn't, at 300 K", "program": "the learned potential PET-MAD", "relaxed_again_from": "r²SCAN", "calculation": "quasi-harmonic phonons in a learned potential", "values": {"linear thermal expansion": 32.2, "Grüneisen parameter": 1.59}, "minus_measured": {"linear thermal expansion": 0.0, "Grüneisen parameter": 0.08}, "vCPU_hours": 0.05, "longest_run": "The learned potential PET-MAD, relaxation, and quasi-harmonic phonons in supercells (2-atom unit cell): 34 s on 4 vCPUs (AMD EPYC)"}, {"method": "PET-OMAD, quasi-harmonic to first order, on a structure that the potential relaxed and DFT didn't, at 300 K", "program": "the learned potential PET-OMAD", "relaxed_again_from": "r²SCAN", "calculation": "quasi-harmonic phonons in a learned potential", "values": {"linear thermal expansion": 36.7, "Grüneisen parameter": 1.64}, "minus_measured": {"linear thermal expansion": 4.5, "Grüneisen parameter": 0.13}, "vCPU_hours": 0.05, "longest_run": "The learned potential PET-OMAD, relaxation, and quasi-harmonic phonons in supercells (2-atom unit cell): 29 s on 4 vCPUs (AMD EPYC)"}, {"method": "PET-OMat, quasi-harmonic to first order, on a structure that the potential relaxed and DFT didn't, at 300 K", "program": "the learned potential PET-OMat", "relaxed_again_from": "r²SCAN", "calculation": "quasi-harmonic phonons in a learned potential", "values": {"linear thermal expansion": 38.7, "Grüneisen parameter": 1.67}, "minus_measured": {"linear thermal expansion": 6.5, "Grüneisen parameter": 0.16}, "vCPU_hours": 0.049, "longest_run": "The learned potential PET-OMat, relaxation, and quasi-harmonic phonons in supercells (2-atom unit cell): 28 s on 4 vCPUs (AMD EPYC)"}], "GGAs": [{"method": "PBEsol, quasi-harmonic to first order, at 300 K, on the crystal relaxed again in that", "program": "The DFT code; the learned potential PET-OMAD; the learned potential PET-MAD; the learned potential PET-OMat", "relaxed_again_from": "r²SCAN", "calculation": "quasi-harmonic phonons", "notes": ["Learned potentials only chose its wavevectors and screened its stability."], "values": {"linear thermal expansion": 34.9, "Grüneisen parameter": 1.58}, "minus_measured": {"linear thermal expansion": 2.7, "Grüneisen parameter": 0.07}, "vCPU_hours": 0.16, "longest_run": "PBEsol single point (8 atoms, 112 k-points, 527 eV cutoff): 10 s on 4 vCPUs (Intel Xeon)"}], "meta-GGAs": [{"method": "r²SCAN, quasi-harmonic to first order, at 300 K", "program": "The DFT code; the learned potential PET-OMAD; the learned potential PET-MAD; the learned potential PET-OMat", "structure_from": "r²SCAN", "calculation": "quasi-harmonic phonons", "notes": ["Learned potentials only chose its wavevectors and screened its stability."], "values": {"linear thermal expansion": 30.5, "Grüneisen parameter": 1.54}, "minus_measured": {"linear thermal expansion": -1.7, "Grüneisen parameter": 0.03}, "vCPU_hours": 0.3, "longest_run": "r²SCAN single point (8 atoms, 100 k-points): 15 s on 4 vCPUs (Intel Xeon Platinum 8488C)"}]}}